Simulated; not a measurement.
{"formula": "KI", "space_group": "Fm-3m", "property": "permittivity and refractive index", "units": {}, "notes": ["A static permittivity can change greatly with temperature where a phonon is soft.", "An index that is measured with visible or near-infrared light lies above its long-wavelength limit, and the more so the nearer the light is to the gap.", "The starting structure is a measured one from the Crystallography Open Database, with 2 atoms in the primitive cell.", "A method without structure_from relaxed the crystal itself. Its time sums all of its runs on this crystal, with any search of magnetic orders. A method with structure_from starts from that ground state, whose runs its time leaves out, and so does one with relaxed_again_from, which then relaxes the crystal by its own method. Runs on elements and free atoms, which many crystals share, are mostly left out too. Machines differ, so like runs' times can differ severalfold. K-points are counted before symmetry."], "measured": [{"quantity": "static permittivity", "value": 4.68, "conditions": "at 4.2 K", "source": "quoted by Li, Journal of Physical and Chemical Reference Data, 1976"}, {"quantity": "electronic permittivity", "value": 2.62, "source": "quoted by Onishi and Fu, arXiv:2406.06783, 2024"}, {"quantity": "refractive index", "value": 1.631, "conditions": "for light of 1,770 nm, at 311 K", "source": "quoted by Durvasula and Murarka, GACIAC HB-84-01, 1984"}], "calculated": {"the local density approximation": [{"method": "LDA", "program": "our DFT code", "structure_from": "LDA", "calculation": "the dielectric response", "qualified_as": {"refractive index": "of the electrons alone, at long wavelengths; not at the measured wavelength"}, "values": {"static permittivity": 5.05, "electronic permittivity": 3.12, "refractive index": 1.77}, "minus_measured": {"static permittivity": 0.37, "electronic permittivity": 0.5}, "vCPU_hours": 0.01, "longest_run": "Our DFT code, LDA DFPT Γ-point phonons, permittivity and Born charges with their ground state (2 atoms, 5×5×5 k-mesh, 6×6×6 k-mesh for the field's response in a reduced basis): 9 s on 4 vCPUs (Intel Xeon)"}], "GGAs": [{"method": "BLYP", "program": "our DFT code", "structure_from": "BLYP", "calculation": "the dielectric response", "qualified_as": {"refractive index": "of the electrons alone, at long wavelengths; not at the measured wavelength"}, "values": {"static permittivity": 6.47, "electronic permittivity": 2.68, "refractive index": 1.64}, "minus_measured": {"static permittivity": 1.79, "electronic permittivity": 0.06}, "vCPU_hours": 0.031, "longest_run": "Our DFT code, BLYP DFPT Γ-point phonons, permittivity and Born charges with their ground state (2 atoms, 5×5×5 k-mesh, 6×6×6 k-mesh for the field's response in a reduced basis): 28 s on 4 vCPUs (Intel Xeon)"}, {"method": "PBE", "program": "our DFT code", "structure_from": "PBE", "calculation": "the dielectric response", "qualified_as": {"refractive index": "of the electrons alone, at long wavelengths; not at the measured wavelength"}, "values": {"static permittivity": 5.88, "electronic permittivity": 2.8, "refractive index": 1.67}, "minus_measured": {"static permittivity": 1.2, "electronic permittivity": 0.18}, "vCPU_hours": 0.029, "longest_run": "Our DFT code, PBE DFPT Γ-point phonons, permittivity and Born charges with their ground state (2 atoms, 5×5×5 k-mesh, 6×6×6 k-mesh for the field's response in a reduced basis): 26 s on 4 vCPUs (Intel Xeon)"}, {"method": "PBEsol", "program": "our DFT code", "structure_from": "PBEsol", "calculation": "the dielectric response", "qualified_as": {"refractive index": "of the electrons alone, at long wavelengths; not at the measured wavelength"}, "values": {"static permittivity": 5.46, "electronic permittivity": 2.95, "refractive index": 1.72}, "minus_measured": {"static permittivity": 0.78, "electronic permittivity": 0.33}, "vCPU_hours": 0.012, "longest_run": "Our DFT code, PBEsol DFPT Γ-point phonons, permittivity and Born charges with their ground state (2 atoms, 5×5×5 k-mesh, 6×6×6 k-mesh for the field's response in a reduced basis): 11 s on 4 vCPUs (Intel Xeon)"}, {"method": "PBEsol", "program": "our DFT code", "structure_from": "r²SCAN+rVV10", "calculation": "the electrons' response", "qualified_as": {"electronic permittivity": "on the structure from r²SCAN+rVV10", "refractive index": "on the structure from r²SCAN+rVV10, of the electrons alone, at long wavelengths; not at the measured wavelength"}, "values": {"electronic permittivity": 2.95, "refractive index": 1.72}, "minus_measured": {"electronic permittivity": 0.33}, "vCPU_hours": 0.013, "longest_run": "Our DFT code, PBEsol DFPT permittivity and Born charges with their ground state (2 atoms, 5×5×5 k-mesh, 6×6×6 k-mesh for the field's response in a reduced basis): 11 s on 4 vCPUs (Intel Xeon)"}, {"method": "revPBE", "program": "our DFT code", "structure_from": "revPBE", "calculation": "the dielectric response", "qualified_as": {"refractive index": "of the electrons alone, at long wavelengths; not at the measured wavelength"}, "values": {"static permittivity": 6.96, "electronic permittivity": 2.62, "refractive index": 1.62}, "minus_measured": {"static permittivity": 2.28, "electronic permittivity": 0.0}, "vCPU_hours": 0.061, "longest_run": "Our DFT code, revPBE DFPT Γ-point phonons, permittivity and Born charges with their ground state (2 atoms, 5×5×5 k-mesh, 6×6×6 k-mesh for the field's response in a reduced basis): 55 s on 4 vCPUs (Intel Xeon)"}, {"method": "RPBE", "program": "our DFT code", "structure_from": "RPBE", "calculation": "the dielectric response", "qualified_as": {"refractive index": "of the electrons alone, at long wavelengths; not at the measured wavelength"}, "values": {"static permittivity": 7.01, "electronic permittivity": 2.6, "refractive index": 1.61}, "minus_measured": {"static permittivity": 2.33, "electronic permittivity": -0.02}, "vCPU_hours": 0.014, "longest_run": "Our DFT code, RPBE DFPT Γ-point phonons, permittivity and Born charges with their ground state (2 atoms, 5×5×5 k-mesh, 6×6×6 k-mesh for the field's response in a reduced basis): 13 s on 4 vCPUs (Intel Xeon)"}], "GGAs with dispersion forces": [{"method": "PBE+D3", "program": "our DFT code", "structure_from": "PBE+D3", "calculation": "the dielectric response", "qualified_as": {"refractive index": "of the electrons alone, at long wavelengths; not at the measured wavelength"}, "values": {"static permittivity": 5.14, "electronic permittivity": 2.91, "refractive index": 1.71}, "minus_measured": {"static permittivity": 0.46, "electronic permittivity": 0.29}, "vCPU_hours": 0.031, "longest_run": "Our DFT code, PBE+D3 DFPT Γ-point phonons, permittivity and Born charges with their ground state (2 atoms, 5×5×5 k-mesh, 6×6×6 k-mesh for the field's response in a reduced basis): 28 s on 4 vCPUs (Intel Xeon)"}, {"method": "revPBE+D3", "program": "our DFT code", "structure_from": "revPBE+D3", "calculation": "the dielectric response", "qualified_as": {"refractive index": "of the electrons alone, at long wavelengths; not at the measured wavelength"}, "values": {"static permittivity": 5.09, "electronic permittivity": 2.84, "refractive index": 1.68}, "minus_measured": {"static permittivity": 0.41, "electronic permittivity": 0.22}, "vCPU_hours": 0.017, "longest_run": "Our DFT code, revPBE+D3 DFPT Γ-point phonons, permittivity and Born charges with their ground state (2 atoms, 5×5×5 k-mesh, 6×6×6 k-mesh for the field's response in a reduced basis): 15 s on 4 vCPUs (Intel Xeon)"}], "meta-GGAs": [{"method": "r²SCAN", "program": "our DFT code", "structure_from": "r²SCAN+rVV10", "calculation": "the dielectric response", "qualified_as": {"refractive index": "of the electrons alone, at long wavelengths; not at the measured wavelength"}, "values": {"electronic permittivity": 2.78, "refractive index": 1.67}, "minus_measured": {"electronic permittivity": 0.16}, "vCPU_hours": 0.13, "longest_run": "Our DFT code, r²SCAN DFPT permittivity and Born charges with their ground state (2 atoms, 5×5×5 k-mesh, 6×6×6 k-mesh for the field's response in a reduced basis): 77 s on 4 vCPUs (Intel Xeon)", "time_is_shared_with": ["r²SCAN+rVV10"]}, {"method": "r²SCAN", "program": "our DFT code", "structure_from": "r²SCAN", "calculation": "the dielectric response", "qualified_as": {"refractive index": "of the electrons alone, at long wavelengths; not at the measured wavelength"}, "values": {"static permittivity": 5.0, "electronic permittivity": 2.73, "refractive index": 1.65}, "minus_measured": {"static permittivity": 0.32, "electronic permittivity": 0.11}, "vCPU_hours": 0.078, "longest_run": "Our DFT code, r²SCAN DFPT Γ-point phonons, permittivity and Born charges with their ground state (2 atoms, 5×5×5 k-mesh, 6×6×6 k-mesh for the field's response in a reduced basis): 70 s on 4 vCPUs (Intel Xeon)"}, {"method": "r²SCAN", "program": "our DFT code", "structure_from": "r²SCAN+D4", "calculation": "the dielectric response", "qualified_as": {"refractive index": "of the electrons alone, at long wavelengths; not at the measured wavelength"}, "values": {"electronic permittivity": 2.75, "refractive index": 1.66}, "minus_measured": {"electronic permittivity": 0.13}, "vCPU_hours": 0.039, "longest_run": "Our DFT code, r²SCAN DFPT permittivity and Born charges with their ground state (2 atoms, 5×5×5 k-mesh, 6×6×6 k-mesh for the field's response in a reduced basis): 21 s on 4 vCPUs (Intel Xeon)", "time_is_shared_with": ["r²SCAN+D4"]}, {"method": "r²SCAN with spin–orbit coupling, by independent particles and with the shift to HSE06's gap", "program": "our DFT code", "structure_from": "r²SCAN+rVV10", "calculation": "an absorption spectrum with spin–orbit coupling", "values": {"electronic permittivity": 2.97}, "minus_measured": {"electronic permittivity": 0.35}, "vCPU_hours": 1.1, "longest_run": "Our DFT code, r²SCAN+SOC single point with independent-particle optics (2 atoms, 6×6×6 k-mesh, 36×36×36 k-mesh for the optics, 32 empty bands): 3.5 min on 16 vCPUs (Intel Xeon)", "time_is_shared_with": ["r²SCAN with spin–orbit coupling, by independent particles and with the shift to HSE06's gap, at 589 nm", "r²SCAN with spin–orbit coupling, by independent particles and with the shift to HSE06's gap, at long wavelengths"]}, {"method": "r²SCAN with spin–orbit coupling, by independent particles and with the shift to HSE06's gap, at 589 nm", "program": "our DFT code", "structure_from": "r²SCAN+rVV10", "calculation": "an absorption spectrum with spin–orbit coupling", "qualified_as": {"refractive index": "not at the measured wavelength"}, "values": {"refractive index": 1.76}, "vCPU_hours": 1.1, "longest_run": "Our DFT code, r²SCAN+SOC single point with independent-particle optics (2 atoms, 6×6×6 k-mesh, 36×36×36 k-mesh for the optics, 32 empty bands): 3.5 min on 16 vCPUs (Intel Xeon)", "time_is_shared_with": ["r²SCAN with spin–orbit coupling, by independent particles and with the shift to HSE06's gap", "r²SCAN with spin–orbit coupling, by independent particles and with the shift to HSE06's gap, at long wavelengths"]}, {"method": "r²SCAN with spin–orbit coupling, by independent particles and with the shift to HSE06's gap, at long wavelengths", "program": "our DFT code", "structure_from": "r²SCAN+rVV10", "calculation": "an absorption spectrum with spin–orbit coupling", "qualified_as": {"refractive index": "not at the measured wavelength"}, "values": {"refractive index": 1.72}, "vCPU_hours": 1.1, "longest_run": "Our DFT code, r²SCAN+SOC single point with independent-particle optics (2 atoms, 6×6×6 k-mesh, 36×36×36 k-mesh for the optics, 32 empty bands): 3.5 min on 16 vCPUs (Intel Xeon)", "time_is_shared_with": ["r²SCAN with spin–orbit coupling, by independent particles and with the shift to HSE06's gap", "r²SCAN with spin–orbit coupling, by independent particles and with the shift to HSE06's gap, at 589 nm"]}, {"method": "r²SCAN+D3", "program": "our DFT code", "structure_from": "r²SCAN+D3", "calculation": "the dielectric response", "qualified_as": {"refractive index": "of the electrons alone, at long wavelengths; not at the measured wavelength"}, "values": {"static permittivity": 4.77, "electronic permittivity": 2.77, "refractive index": 1.67}, "minus_measured": {"static permittivity": 0.09, "electronic permittivity": 0.15}, "vCPU_hours": 0.036, "longest_run": "Our DFT code, r²SCAN+D3 DFPT Γ-point phonons, permittivity and Born charges with their ground state (2 atoms, 5×5×5 k-mesh, 6×6×6 k-mesh for the field's response in a reduced basis): 32 s on 4 vCPUs (Intel Xeon)"}, {"method": "r²SCAN+D4", "program": "our DFT code", "structure_from": "r²SCAN+D4", "calculation": "the dielectric response", "values": {"static permittivity": 4.88}, "minus_measured": {"static permittivity": 0.2}, "vCPU_hours": 0.039, "longest_run": "Our DFT code, r²SCAN DFPT permittivity and Born charges with their ground state (2 atoms, 5×5×5 k-mesh, 6×6×6 k-mesh for the field's response in a reduced basis): 21 s on 4 vCPUs (Intel Xeon)", "time_is_shared_with": ["r²SCAN"]}, {"method": "r²SCAN+rVV10", "program": "our DFT code", "structure_from": "r²SCAN+rVV10", "calculation": "the dielectric response", "values": {"static permittivity": 4.72}, "minus_measured": {"static permittivity": 0.04}, "vCPU_hours": 0.13, "longest_run": "Our DFT code, r²SCAN DFPT permittivity and Born charges with their ground state (2 atoms, 5×5×5 k-mesh, 6×6×6 k-mesh for the field's response in a reduced basis): 77 s on 4 vCPUs (Intel Xeon)", "time_is_shared_with": ["r²SCAN"]}, {"method": "r²SCAN+rVV10", "program": "VASP 6.6.1", "structure_from": "r²SCAN+rVV10", "calculation": "the dielectric response", "qualified_as": {"refractive index": "of the electrons alone, at long wavelengths; not at the measured wavelength"}, "notes": ["VASP calculated the response to a field from finite fields, and the vibrations at Γ from displacements in r²SCAN+rVV10, for the crystal as our DFT code relaxed it."], "values": {"static permittivity": 4.69, "electronic permittivity": 2.8, "refractive index": 1.67}, "minus_measured": {"static permittivity": 0.01, "electronic permittivity": 0.18}}, {"method": "r²SCAN+rVV10 with independent particles and r²SCAN+rVV10's gap", "program": "our DFT code", "structure_from": "r²SCAN+rVV10", "calculation": "an absorption spectrum", "values": {"electronic permittivity": 3.08}, "minus_measured": {"electronic permittivity": 0.46}, "vCPU_hours": 0.037, "longest_run": "Our DFT code, r²SCAN+rVV10 single point with independent-particle optics (2 atoms, 6×6×6 k-mesh, 16 empty bands): 28 s on 4 vCPUs (Intel Xeon)", "time_is_shared_with": ["r²SCAN+rVV10 with independent particles and r²SCAN+rVV10's gap, at 589 nm", "r²SCAN+rVV10 with independent particles and r²SCAN+rVV10's gap, at long wavelengths"]}, {"method": "r²SCAN+rVV10 with independent particles and r²SCAN+rVV10's gap, at 589 nm", "program": "our DFT code", "structure_from": "r²SCAN+rVV10", "calculation": "an absorption spectrum", "qualified_as": {"refractive index": "not at the measured wavelength"}, "values": {"refractive index": 1.8}, "vCPU_hours": 0.037, "longest_run": "Our DFT code, r²SCAN+rVV10 single point with independent-particle optics (2 atoms, 6×6×6 k-mesh, 16 empty bands): 28 s on 4 vCPUs (Intel Xeon)", "time_is_shared_with": ["r²SCAN+rVV10 with independent particles and r²SCAN+rVV10's gap", "r²SCAN+rVV10 with independent particles and r²SCAN+rVV10's gap, at long wavelengths"]}, {"method": "r²SCAN+rVV10 with independent particles and r²SCAN+rVV10's gap, at long wavelengths", "program": "our DFT code", "structure_from": "r²SCAN+rVV10", "calculation": "an absorption spectrum", "qualified_as": {"refractive index": "not at the measured wavelength"}, "values": {"refractive index": 1.75}, "vCPU_hours": 0.037, "longest_run": "Our DFT code, r²SCAN+rVV10 single point with independent-particle optics (2 atoms, 6×6×6 k-mesh, 16 empty bands): 28 s on 4 vCPUs (Intel Xeon)", "time_is_shared_with": ["r²SCAN+rVV10 with independent particles and r²SCAN+rVV10's gap", "r²SCAN+rVV10 with independent particles and r²SCAN+rVV10's gap, at 589 nm"]}], "hybrid functionals": [{"method": "B3LYP", "program": "our DFT code", "structure_from": "B3LYP", "calculation": "the dielectric response", "qualified_as": {"refractive index": "of the electrons alone, at long wavelengths; not at the measured wavelength"}, "values": {"static permittivity": 5.91, "electronic permittivity": 2.6, "refractive index": 1.61}, "minus_measured": {"static permittivity": 1.23, "electronic permittivity": -0.02}, "vCPU_hours": 0.23, "longest_run": "Our DFT code, B3LYP DFPT Γ-point phonons with their ground state (2 atoms, 5×5×5 k-mesh): 24 s on 16 vCPUs (Intel Xeon)"}, {"method": "HSE06", "program": "our DFT code", "structure_from": "HSE06", "calculation": "the dielectric response", "qualified_as": {"refractive index": "of the electrons alone, at long wavelengths; not at the measured wavelength"}, "values": {"static permittivity": 5.55, "electronic permittivity": 2.67, "refractive index": 1.63}, "minus_measured": {"static permittivity": 0.87, "electronic permittivity": 0.05}, "vCPU_hours": 0.27, "longest_run": "Our DFT code, HSE06 DFPT permittivity and Born charges with their ground state (2 atoms, 3×3×3 k-mesh, 4×4×4 k-mesh for the field's response in a reduced basis, 3×3×3 k-mesh for the exact exchange in that response): 30 s on 16 vCPUs (Intel Xeon)"}, {"method": "HSE06", "program": "our DFT code", "structure_from": "r²SCAN+rVV10", "calculation": "the electrons' response", "qualified_as": {"electronic permittivity": "on the structure from r²SCAN+rVV10", "refractive index": "on the structure from r²SCAN+rVV10, of the electrons alone, at long wavelengths; not at the measured wavelength"}, "values": {"electronic permittivity": 2.76, "refractive index": 1.66}, "minus_measured": {"electronic permittivity": 0.14}, "vCPU_hours": 0.49, "longest_run": "Our DFT code, HSE06 DFPT permittivity and Born charges with their ground state (2 atoms, 3×3×3 k-mesh, 4×4×4 k-mesh for the field's response in a reduced basis, 3×3×3 k-mesh for the exact exchange in that response): 1.8 min on 16 vCPUs (Intel Xeon)"}, {"method": "HSE06+D3", "program": "our DFT code", "structure_from": "HSE06+D3", "calculation": "the dielectric response", "qualified_as": {"refractive index": "of the electrons alone, at long wavelengths; not at the measured wavelength"}, "values": {"static permittivity": 4.68, "electronic permittivity": 2.82, "refractive index": 1.68}, "minus_measured": {"static permittivity": 0.0, "electronic permittivity": 0.2}, "vCPU_hours": 0.41, "longest_run": "Our DFT code, HSE06+D3 DFPT Γ-point phonons with their ground state (2 atoms, 5×5×5 k-mesh): 61 s on 16 vCPUs (Intel Xeon)"}, {"method": "HSEsol", "program": "our DFT code", "structure_from": "HSEsol", "calculation": "the dielectric response", "qualified_as": {"refractive index": "of the electrons alone, at long wavelengths; not at the measured wavelength"}, "values": {"static permittivity": 5.23, "electronic permittivity": 2.77, "refractive index": 1.66}, "minus_measured": {"static permittivity": 0.55, "electronic permittivity": 0.15}, "vCPU_hours": 0.32, "longest_run": "Our DFT code, HSEsol DFPT permittivity and Born charges with their ground state (2 atoms, 3×3×3 k-mesh, 4×4×4 k-mesh for the field's response in a reduced basis, 3×3×3 k-mesh for the exact exchange in that response): 38 s on 16 vCPUs (Intel Xeon)"}, {"method": "PBE0", "program": "our DFT code", "structure_from": "PBE0", "calculation": "the dielectric response", "qualified_as": {"refractive index": "of the electrons alone, at long wavelengths; not at the measured wavelength"}, "values": {"static permittivity": 5.52, "electronic permittivity": 2.67, "refractive index": 1.63}, "minus_measured": {"static permittivity": 0.84, "electronic permittivity": 0.05}, "vCPU_hours": 0.23, "longest_run": "Our DFT code, PBE0 DFPT Γ-point phonons with their ground state (2 atoms, 5×5×5 k-mesh): 23 s on 16 vCPUs (Intel Xeon)"}, {"method": "r²SCAN+rVV10 with independent particles and HSE06's gap", "program": "our DFT code", "structure_from": "r²SCAN+rVV10", "calculation": "an absorption spectrum", "values": {"electronic permittivity": 2.97}, "minus_measured": {"electronic permittivity": 0.35}, "vCPU_hours": 0.054, "longest_run": "Our DFT code, r²SCAN+rVV10 single point with independent-particle optics (2 atoms, 6×6×6 k-mesh, 16 empty bands): 12 s on 4 vCPUs (Intel Xeon)", "time_is_shared_with": ["r²SCAN+rVV10 with independent particles and HSE06's gap, at 589 nm", "r²SCAN+rVV10 with independent particles and HSE06's gap, at long wavelengths"]}, {"method": "r²SCAN+rVV10 with independent particles and HSE06's gap, at 589 nm", "program": "our DFT code", "structure_from": "r²SCAN+rVV10", "calculation": "an absorption spectrum", "qualified_as": {"refractive index": "not at the measured wavelength"}, "values": {"refractive index": 1.76}, "vCPU_hours": 0.054, "longest_run": "Our DFT code, r²SCAN+rVV10 single point with independent-particle optics (2 atoms, 6×6×6 k-mesh, 16 empty bands): 12 s on 4 vCPUs (Intel Xeon)", "time_is_shared_with": ["r²SCAN+rVV10 with independent particles and HSE06's gap", "r²SCAN+rVV10 with independent particles and HSE06's gap, at long wavelengths"]}, {"method": "r²SCAN+rVV10 with independent particles and HSE06's gap, at long wavelengths", "program": "our DFT code", "structure_from": "r²SCAN+rVV10", "calculation": "an absorption spectrum", "qualified_as": {"refractive index": "not at the measured wavelength"}, "values": {"refractive index": 1.72}, "vCPU_hours": 0.054, "longest_run": "Our DFT code, r²SCAN+rVV10 single point with independent-particle optics (2 atoms, 6×6×6 k-mesh, 16 empty bands): 12 s on 4 vCPUs (Intel Xeon)", "time_is_shared_with": ["r²SCAN+rVV10 with independent particles and HSE06's gap", "r²SCAN+rVV10 with independent particles and HSE06's gap, at 589 nm"]}, {"method": "r²SCAN0", "program": "our DFT code", "structure_from": "r²SCAN0", "calculation": "the dielectric response", "qualified_as": {"refractive index": "of the electrons alone, at long wavelengths; not at the measured wavelength"}, "values": {"static permittivity": 4.95, "electronic permittivity": 2.64, "refractive index": 1.63}, "minus_measured": {"static permittivity": 0.27, "electronic permittivity": 0.02}, "vCPU_hours": 0.28, "longest_run": "Our DFT code, r²SCAN0 DFPT Γ-point phonons with their ground state (2 atoms, 5×5×5 k-mesh): 31 s on 16 vCPUs (Intel Xeon)"}, {"method": "r²SCANh", "program": "our DFT code", "structure_from": "r²SCANh", "calculation": "the dielectric response", "qualified_as": {"refractive index": "of the electrons alone, at long wavelengths; not at the measured wavelength"}, "values": {"static permittivity": 4.98, "electronic permittivity": 2.69, "refractive index": 1.64}, "minus_measured": {"static permittivity": 0.3, "electronic permittivity": 0.07}, "vCPU_hours": 0.59, "longest_run": "Our DFT code, r²SCANh DFPT Γ-point phonons with their ground state (2 atoms, 5×5×5 k-mesh): 93 s on 16 vCPUs (Intel Xeon)"}], "GW and the Bethe–Salpeter equation": [{"method": "r²SCAN+rVV10 with independent particles and G₀W₀'s gap", "program": "our DFT code", "structure_from": "r²SCAN+rVV10", "calculation": "an absorption spectrum", "values": {"electronic permittivity": 2.68}, "minus_measured": {"electronic permittivity": 0.06}, "vCPU_hours": 0.47, "longest_run": "Our DFT code, G₀W₀@r²SCAN quasiparticle energies with their ground state (2 atoms, 2×2×2 k-mesh, 1,574 bands, 400 eV screening cutoff): 5.3 min on 4 vCPUs (Intel Xeon)", "time_is_shared_with": ["r²SCAN+rVV10 with independent particles and G₀W₀'s gap, at 589 nm", "r²SCAN+rVV10 with independent particles and G₀W₀'s gap, at long wavelengths"]}, {"method": "r²SCAN+rVV10 with independent particles and G₀W₀'s gap, at 589 nm", "program": "our DFT code", "structure_from": "r²SCAN+rVV10", "calculation": "an absorption spectrum", "qualified_as": {"refractive index": "not at the measured wavelength"}, "notes": ["A shift to G₀W₀'s gap, with no excitons to draw the absorption back down, tends to make the index and its dispersion too low, most where the gap is wide."], "values": {"refractive index": 1.66}, "vCPU_hours": 0.47, "longest_run": "Our DFT code, G₀W₀@r²SCAN quasiparticle energies with their ground state (2 atoms, 2×2×2 k-mesh, 1,574 bands, 400 eV screening cutoff): 5.3 min on 4 vCPUs (Intel Xeon)", "time_is_shared_with": ["r²SCAN+rVV10 with independent particles and G₀W₀'s gap", "r²SCAN+rVV10 with independent particles and G₀W₀'s gap, at long wavelengths"]}, {"method": "r²SCAN+rVV10 with independent particles and G₀W₀'s gap, at long wavelengths", "program": "our DFT code", "structure_from": "r²SCAN+rVV10", "calculation": "an absorption spectrum", "qualified_as": {"refractive index": "not at the measured wavelength"}, "notes": ["A shift to G₀W₀'s gap, with no excitons to draw the absorption back down, tends to make the index and its dispersion too low, most where the gap is wide."], "values": {"refractive index": 1.64}, "vCPU_hours": 0.47, "longest_run": "Our DFT code, G₀W₀@r²SCAN quasiparticle energies with their ground state (2 atoms, 2×2×2 k-mesh, 1,574 bands, 400 eV screening cutoff): 5.3 min on 4 vCPUs (Intel Xeon)", "time_is_shared_with": ["r²SCAN+rVV10 with independent particles and G₀W₀'s gap", "r²SCAN+rVV10 with independent particles and G₀W₀'s gap, at 589 nm"]}]}}